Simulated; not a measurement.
{"formula": "Ni2NbGa", "space_group": "Fm-3m", "property": "magnetic order and moments", "units": {}, "notes": ["The starting structure is a calculated one from the Materials Project, with 4 atoms in the primitive cell.", "A method without structure_from relaxed the crystal itself. Its time sums all of its runs on this crystal, with any search of magnetic orders. A method with structure_from starts from that ground state, whose runs its time leaves out, and so does one with relaxed_again_from, which then relaxes the crystal by its own method. Runs on elements and free atoms, which many crystals share, are mostly left out too. Machines differ, so like runs' times can differ severalfold. K-points are counted before symmetry."], "measured": [{"quantity": "magnetic order", "value": "none", "source": "quoted by Sreenivasa Reddy et al., arXiv:1603.01104, 2016"}], "calculated": {"the local density approximation": [{"method": "LDA, among collinear orders", "program": "our DFT code", "values": {"magnetic order": "none"}, "vCPU_hours": 0.074, "longest_run": "Our DFT code, LDA single point with band energies (4 atoms, 1,024 k-points, bands at 145 k-points): 14 s on 4 vCPUs (Intel Xeon)"}], "GGAs": [{"method": "BLYP, among collinear orders", "program": "our DFT code", "values": {"magnetic order": "none"}, "vCPU_hours": 0.13, "longest_run": "Our DFT code, BLYP single point (8 atoms, 256 k-points, spin-polarised, light settings): 23 s on 4 vCPUs (Intel Xeon)"}, {"method": "PBE, among collinear orders", "program": "VASP 6.6.1", "values": {"magnetic order": "none"}}, {"method": "PBE, among collinear orders", "program": "our DFT code", "values": {"magnetic order": "none"}, "vCPU_hours": 0.13, "longest_run": "Our DFT code, PBE single point (8 atoms, 432 k-points, spin-polarised, light settings): 18 s on 4 vCPUs (Intel Xeon)"}, {"method": "PBEsol, among collinear orders", "program": "our DFT code", "values": {"magnetic order": "none"}, "vCPU_hours": 0.077, "longest_run": "Our DFT code, PBEsol single point with band energies (4 atoms, 1,024 k-points, bands at 145 k-points): 14 s on 4 vCPUs (Intel Xeon)"}, {"method": "PBEsol, among collinear orders", "program": "VASP 6.6.1", "values": {"magnetic order": "none"}}, {"method": "revPBE, among collinear orders", "program": "our DFT code", "values": {"magnetic order": "none"}, "vCPU_hours": 0.13, "longest_run": "Our DFT code, revPBE single point (8 atoms, 256 k-points, spin-polarised, light settings): 22 s on 4 vCPUs (Intel Xeon)"}, {"method": "RPBE, among collinear orders", "program": "our DFT code", "values": {"magnetic order": "none"}, "vCPU_hours": 0.13, "longest_run": "Our DFT code, RPBE relaxation (4 atoms, 16×16×16 k-mesh, 4 steps): 26 s on 4 vCPUs (Intel Xeon)"}], "GGAs with dispersion forces": [{"method": "BEEF-vdW, among collinear orders", "program": "VASP 6.6.1", "values": {"magnetic order": "none"}}, {"method": "optB86b-vdW, among collinear orders", "program": "VASP 6.6.1", "values": {"magnetic order": "none"}}, {"method": "optB88-vdW, among collinear orders", "program": "VASP 6.6.1", "values": {"magnetic order": "none"}}, {"method": "PBE+D3, among collinear orders", "program": "our DFT code", "values": {"magnetic order": "none"}, "vCPU_hours": 0.074, "longest_run": "Our DFT code, PBE+D3 relaxation (4 atoms, 9×9×9 k-mesh, 5 steps): 14 s on 4 vCPUs (Intel Xeon)"}, {"method": "rev-vdW-DF2, among collinear orders", "program": "VASP 6.6.1", "values": {"magnetic order": "none"}}, {"method": "revPBE+D3, among collinear orders", "program": "our DFT code", "values": {"magnetic order": "none"}, "vCPU_hours": 0.083, "longest_run": "Our DFT code, revPBE+D3 relaxation (4 atoms, 16×16×16 k-mesh, 4 steps): 28 s on 4 vCPUs (Intel Xeon)"}, {"method": "rVV10, among collinear orders", "program": "VASP 6.6.1", "values": {"magnetic order": "none"}}, {"method": "vdW-DF-cx, among collinear orders", "program": "VASP 6.6.1", "values": {"magnetic order": "none"}}, {"method": "vdW-DF2, among collinear orders", "program": "VASP 6.6.1", "values": {"magnetic order": "none"}}, {"method": "vdW-DF3-opt2, among collinear orders", "program": "VASP 6.6.1", "values": {"magnetic order": "none"}}], "meta-GGAs": [{"method": "LAK, among collinear orders", "program": "VASP 6.6.1", "values": {"magnetic order": "none"}}, {"method": "MS2, among collinear orders", "program": "VASP 6.6.1", "values": {"magnetic order": "none"}}, {"method": "OFR2, among collinear orders", "program": "VASP 6.6.1", "values": {"magnetic order": "none"}}, {"method": "revTPSS, among collinear orders", "program": "VASP 6.6.1", "values": {"magnetic order": "none"}}, {"method": "r²SCAN+D3, among collinear orders", "program": "our DFT code", "values": {"magnetic order": "none"}, "vCPU_hours": 0.19, "longest_run": "Our DFT code, r²SCAN+D3 single point (8 atoms, 432 k-points, spin-polarised, light settings): 33 s on 4 vCPUs (Intel Xeon)"}, {"method": "r²SCAN+D4, among collinear orders", "program": "our DFT code", "values": {"magnetic order": "none"}, "vCPU_hours": 0.16, "longest_run": "Our DFT code, r²SCAN+D4 relaxation (4 atoms, 16×16×16 k-mesh, 4 steps): 28 s on 4 vCPUs (Intel Xeon)"}, {"method": "r²SCAN+rVV10, among collinear orders", "program": "our DFT code", "values": {"magnetic order": "none"}, "vCPU_hours": 0.13, "longest_run": "Our DFT code, r²SCAN+rVV10 single point (8 atoms, 432 k-points, spin-polarised, light settings): 13 s on 4 vCPUs (Intel Xeon Platinum 8488C)"}, {"method": "r²SCAN, among collinear orders", "program": "our DFT code", "values": {"magnetic order": "none"}, "vCPU_hours": 0.14, "longest_run": "Our DFT code, r²SCAN relaxation (4 atoms, 16×16×16 k-mesh, 4 steps): 27 s on 4 vCPUs (Intel Xeon Platinum 8259CL)"}, {"method": "r²SCAN, among collinear orders", "program": "VASP 6.6.1", "values": {"magnetic order": "none"}}, {"method": "r²SCAN, among collinear orders", "program": "ABINIT 10.8.3", "values": {"magnetic order": "none"}}, {"method": "r²SCAN-L, among collinear orders", "program": "VASP 6.6.1", "values": {"magnetic order": "none"}}], "hybrid functionals": [{"method": "B3LYP, among a few collinear orders from r²SCAN's search", "program": "our DFT code", "values": {"magnetic order": "none"}, "vCPU_hours": 1.5, "longest_run": "Our DFT code, B3LYP single point (4 atoms, 432 k-points, spin-polarised): 2.1 min on 16 vCPUs (Intel Xeon)"}, {"method": "HSE06+D3, among a few collinear orders from r²SCAN's search", "program": "our DFT code", "values": {"magnetic order": "none"}, "vCPU_hours": 0.77, "longest_run": "Our DFT code, HSE06+D3 relaxation (4 atoms, 432 k-points, 4 steps): 52 s on 16 vCPUs (AMD EPYC)"}, {"method": "HSE06, among a few collinear orders from r²SCAN's search", "program": "our DFT code", "values": {"magnetic order": "none"}, "vCPU_hours": 0.82, "longest_run": "Our DFT code, HSE06 single point (4 atoms, 432 k-points, spin-polarised): 45 s on 16 vCPUs (Intel Xeon)"}, {"method": "HSEsol, among a few collinear orders from r²SCAN's search", "program": "our DFT code", "values": {"magnetic order": "none"}, "vCPU_hours": 0.92, "longest_run": "Our DFT code, HSEsol relaxation (4 atoms, 432 k-points, 4 steps): 58 s on 16 vCPUs (Intel Xeon)"}, {"method": "PBE0, among a few collinear orders from r²SCAN's search", "program": "our DFT code", "values": {"magnetic order": "none"}, "vCPU_hours": 1.6, "longest_run": "Our DFT code, PBE0 relaxation (4 atoms, 432 k-points, 3 steps): 1.8 min on 16 vCPUs (Intel Xeon)"}, {"method": "r²SCAN0, among a few collinear orders from r²SCAN's search", "program": "our DFT code", "values": {"magnetic order": "none"}, "vCPU_hours": 1.2, "longest_run": "Our DFT code, r²SCAN0 single point (4 atoms, 432 k-points, spin-polarised): 71 s on 16 vCPUs (AMD EPYC)"}, {"method": "r²SCANh, among a few collinear orders from r²SCAN's search", "program": "our DFT code", "values": {"magnetic order": "none"}, "vCPU_hours": 1.0, "longest_run": "Our DFT code, r²SCANh single point (4 atoms, 432 k-points, spin-polarised): 74 s on 16 vCPUs (Intel Xeon)"}]}, "without_a_value": [{"methods": ["SCAN in VASP"], "why": "Our set-up doesn't run it."}, {"methods": ["AM05 in VASP"], "why": "It gave no result. The structure did not settle into a minimum."}, {"methods": ["PBE+U in our DFT code"], "why": "Our set-up doesn't run it: PBE+U's Hubbard U and elements' energies were fitted to oxides, and don't hold in an alloy."}]}